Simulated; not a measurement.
{"formula": "As2S3", "space_group": "P2_1/c", "property": "cell", "units": {"volume": "Å³ per atom", "a": "Å", "b": "Å", "c": "Å", "β": "degrees"}, "notes": ["The measured volume is a single paper's, mostly at room temperature, and other papers' can differ from it by 1 or 2%.", "A calculated cell leaves out zero-point and thermal expansion, unless its method names them.", "The starting structure is a measured one from the Crystallography Open Database, with 20 atoms in the primitive cell.", "The measured cell has been carried to the calculated one's setting, which needn't be its paper's.", "A method without structure_from relaxed the crystal itself. Its time sums all of its runs on this crystal, with any search of magnetic orders. A method with structure_from starts from that ground state, whose runs its time leaves out, and so does one with relaxed_again_from, which then relaxes the crystal by its own method. Runs on elements and free atoms, which many crystals share, are mostly left out too. Machines differ, so like runs' times can differ severalfold. K-points are counted before symmetry."], "notes_on_several_methods": [{"methods": ["MACE-MPA-0 (a learned potential that was trained on PBE), at its own relaxed structure and not DFT's", "PET-MAD (a learned potential that was trained on r²SCAN), at its own relaxed structure and not DFT's", "PET-OMat (a learned potential that was trained on PBE), at its own relaxed structure and not DFT's", "PET-OMATPES (a learned potential that was trained on r²SCAN), at its own relaxed structure and not DFT's"], "note": "If its parts are held together only weakly, the volume can be far off, since the energy then changes little with the gaps between them and no potential has dispersion."}], "caution": "Some of these results are doubtful; see the notes after them.", "measured": [{"quantity": "volume", "value": 23.38, "conditions": "at an unlisted temperature", "source": "Mullen and Nowacki, Zeitschrift für Kristallographie 136, 48, 1972; COD 9008211"}, {"quantity": "a", "value": 4.256, "conditions": "at an unlisted temperature", "source": "Mullen and Nowacki, Zeitschrift für Kristallographie 136, 48, 1972; COD 9008211"}, {"quantity": "b", "value": 9.577, "conditions": "at an unlisted temperature", "source": "Mullen and Nowacki, Zeitschrift für Kristallographie 136, 48, 1972; COD 9008211"}, {"quantity": "c", "value": 12.191, "conditions": "at an unlisted temperature", "source": "Mullen and Nowacki, Zeitschrift für Kristallographie 136, 48, 1972; COD 9008211"}, {"quantity": "β", "value": 109.75, "conditions": "at an unlisted temperature", "source": "Mullen and Nowacki, Zeitschrift für Kristallographie 136, 48, 1972; COD 9008211"}], "calculated": {"learned potentials": [{"method": "MACE-MPA-0 (a learned potential that was trained on PBE), at its own relaxed structure and not DFT's", "program": "UPET 0.3.1; MACE 0.3.16; ASE 3.30", "calculation": "a look by learned potentials", "values": {"volume": 27.96}, "minus_measured": {"volume": 4.58}, "vCPU_hours": 1.0, "longest_run": "The learned potentials MACE-MPA-0, PET-MAD, PET-OMat and PET-OMATPES, relaxation in each (32 atoms): 1.9 min on 4 vCPUs (AMD EPYC)", "time_is_shared_with": ["PET-MAD", "PET-OMATPES", "PET-OMat"]}, {"method": "PET-MAD (a learned potential that was trained on r²SCAN), at its own relaxed structure and not DFT's", "program": "UPET 0.3.1; MACE 0.3.16; ASE 3.30", "calculation": "a look by learned potentials", "values": {"volume": 26.12}, "minus_measured": {"volume": 2.74}, "vCPU_hours": 1.0, "longest_run": "The learned potentials MACE-MPA-0, PET-MAD, PET-OMat and PET-OMATPES, relaxation in each (32 atoms): 1.9 min on 4 vCPUs (AMD EPYC)", "time_is_shared_with": ["PET-OMATPES", "PET-OMat", "MACE-MPA-0"]}, {"method": "PET-OMat (a learned potential that was trained on PBE), at its own relaxed structure and not DFT's", "program": "UPET 0.3.1; MACE 0.3.16; ASE 3.30", "calculation": "a look by learned potentials", "values": {"volume": 29.88}, "minus_measured": {"volume": 6.5}, "vCPU_hours": 1.0, "longest_run": "The learned potentials MACE-MPA-0, PET-MAD, PET-OMat and PET-OMATPES, relaxation in each (32 atoms): 1.9 min on 4 vCPUs (AMD EPYC)", "time_is_shared_with": ["PET-MAD", "PET-OMATPES", "MACE-MPA-0"]}, {"method": "PET-OMATPES (a learned potential that was trained on r²SCAN), at its own relaxed structure and not DFT's", "program": "UPET 0.3.1; MACE 0.3.16; ASE 3.30", "calculation": "a look by learned potentials", "values": {"volume": 25.97}, "minus_measured": {"volume": 2.59}, "vCPU_hours": 1.0, "longest_run": "The learned potentials MACE-MPA-0, PET-MAD, PET-OMat and PET-OMATPES, relaxation in each (32 atoms): 1.9 min on 4 vCPUs (AMD EPYC)", "time_is_shared_with": ["PET-MAD", "PET-OMat", "MACE-MPA-0"]}], "the local density approximation": [{"method": "LDA", "program": "our DFT code", "values": {"volume": 20.66, "a": 3.924, "b": 9.186, "c": 12.087, "β": 108.46}, "minus_measured": {"volume": -2.72, "a": -0.332, "b": -0.391, "c": -0.104, "β": -1.29}, "volume_above_measured_percent": -11.6, "vCPU_hours": 1.3, "longest_run": "Our DFT code, LDA relaxation (20 atoms, 20 k-points, 19 steps): 5.2 min on 4 vCPUs (Intel Xeon)"}], "GGAs": [{"method": "AM05", "program": "VASP 6.6.1", "caution": "Some of these results are doubtful; see the notes after them.", "values": {"volume": 39.61}, "minus_measured": {"volume": 16.23}, "volume_above_measured_percent": 69.4}, {"method": "BLYP", "program": "our DFT code", "caution": "Some of these results are doubtful; see the notes after them.", "values": {"volume": 52.13}, "minus_measured": {"volume": 28.75}, "volume_above_measured_percent": 122.9, "vCPU_hours": 3.5, "longest_run": "Our DFT code, BLYP relaxation (20 atoms, 8 k-points, 27 steps): 7.9 min on 4 vCPUs (AMD EPYC)", "notes_on_the_results": {"notes": ["Its relaxed structure has space group Pnma, to within 0.1 Å."]}}, {"method": "PBE", "program": "VASP 6.6.1", "caution": "Some of these results are doubtful; see the notes after them.", "values": {"volume": 29.4, "a": 4.66, "b": 11.146, "c": 12.22, "β": 112.13}, "minus_measured": {"volume": 6.02, "a": 0.404, "b": 1.569, "c": 0.029, "β": 2.38}, "volume_above_measured_percent": 25.7}, {"method": "PBE", "program": "our DFT code", "caution": "Some of these results are doubtful; see the notes after them.", "values": {"volume": 29.32, "a": 4.652, "b": 11.129, "c": 12.223, "β": 112.09}, "minus_measured": {"volume": 5.94, "a": 0.396, "b": 1.552, "c": 0.032, "β": 2.34}, "volume_above_measured_percent": 25.4, "vCPU_hours": 0.74, "longest_run": "Our DFT code, PBE relaxation (20 atoms, 12 k-points, 11 steps): 74 s on 4 vCPUs (AMD EPYC)"}, {"method": "PBEsol", "program": "our DFT code", "values": {"volume": 22.14, "a": 4.052, "b": 9.502, "c": 12.159, "β": 108.98}, "minus_measured": {"volume": -1.24, "a": -0.204, "b": -0.075, "c": -0.032, "β": -0.77}, "volume_above_measured_percent": -5.3, "vCPU_hours": 0.84, "longest_run": "Our DFT code, PBEsol relaxation (20 atoms, 20 k-points, 7 steps): 1.7 min on 4 vCPUs (Intel Xeon)"}, {"method": "PBEsol", "program": "VASP 6.6.1", "values": {"volume": 22.2, "a": 4.06, "b": 9.516, "c": 12.157, "β": 109.03}, "minus_measured": {"volume": -1.18, "a": -0.196, "b": -0.061, "c": -0.034, "β": -0.72}, "volume_above_measured_percent": -5.1}, {"method": "revPBE", "program": "our DFT code", "caution": "Some of these results are doubtful; see the notes after them.", "values": {"volume": 40.99}, "minus_measured": {"volume": 17.61}, "volume_above_measured_percent": 75.3, "vCPU_hours": 2.4, "longest_run": "Our DFT code, revPBE relaxation (20 atoms, 12 k-points, 17 steps): 7.1 min on 4 vCPUs (AMD EPYC)"}, {"method": "RPBE", "program": "our DFT code", "caution": "Some of these results are doubtful; see the notes after them.", "values": {"volume": 39.21}, "minus_measured": {"volume": 15.83}, "volume_above_measured_percent": 67.7, "vCPU_hours": 2.0, "longest_run": "Our DFT code, RPBE relaxation (20 atoms, 8 k-points, 19 steps): 6.2 min on 4 vCPUs (Intel Xeon)", "notes_on_the_results": {"notes": ["Its relaxed structure has space group Pnma, to within 0.1 Å."]}}], "GGAs with dispersion forces": [{"method": "BEEF-vdW", "program": "VASP 6.6.1", "values": {"volume": 28.93, "a": 4.709, "b": 10.773, "c": 12.316, "β": 112.17}, "minus_measured": {"volume": 5.55, "a": 0.453, "b": 1.196, "c": 0.125, "β": 2.42}, "volume_above_measured_percent": 23.7}, {"method": "optB86b-vdW", "program": "VASP 6.6.1", "values": {"volume": 22.86, "a": 4.135, "b": 9.545, "c": 12.271, "β": 109.26}, "minus_measured": {"volume": -0.52, "a": -0.121, "b": -0.032, "c": 0.08, "β": -0.49}, "volume_above_measured_percent": -2.2}, {"method": "optB88-vdW", "program": "VASP 6.6.1", "values": {"volume": 23.76, "a": 4.229, "b": 9.655, "c": 12.352, "β": 109.59}, "minus_measured": {"volume": 0.38, "a": -0.027, "b": 0.078, "c": 0.161, "β": -0.16}, "volume_above_measured_percent": 1.6}, {"method": "PBE+D3", "program": "our DFT code", "values": {"volume": 21.98, "a": 4.05, "b": 9.39, "c": 12.218, "β": 108.9}, "minus_measured": {"volume": -1.4, "a": -0.206, "b": -0.187, "c": 0.027, "β": -0.85}, "volume_above_measured_percent": -6.0, "vCPU_hours": 0.58, "longest_run": "Our DFT code, PBE+D3 relaxation (20 atoms, 20 k-points, 15 steps): 42 s on 16 vCPUs (AMD EPYC)"}, {"method": "rev-vdW-DF2", "program": "VASP 6.6.1", "values": {"volume": 23.03, "a": 4.154, "b": 9.562, "c": 12.289, "β": 109.33}, "minus_measured": {"volume": -0.35, "a": -0.102, "b": -0.015, "c": 0.098, "β": -0.42}, "volume_above_measured_percent": -1.5}, {"method": "revPBE+D3", "program": "our DFT code", "values": {"volume": 20.58, "a": 3.905, "b": 9.124, "c": 12.164, "β": 108.3}, "minus_measured": {"volume": -2.8, "a": -0.351, "b": -0.453, "c": -0.027, "β": -1.45}, "volume_above_measured_percent": -12.0, "vCPU_hours": 1.6, "longest_run": "Our DFT code, revPBE+D3 relaxation (20 atoms, 24 k-points, 7 steps): 2.9 min on 4 vCPUs (Intel Xeon)"}, {"method": "rVV10", "program": "VASP 6.6.1", "values": {"volume": 23.81, "a": 4.231, "b": 9.594, "c": 12.442, "β": 109.42}, "minus_measured": {"volume": 0.43, "a": -0.025, "b": 0.017, "c": 0.251, "β": -0.33}, "volume_above_measured_percent": 1.8}, {"method": "vdW-DF-cx", "program": "VASP 6.6.1", "values": {"volume": 22.0, "a": 4.043, "b": 9.416, "c": 12.214, "β": 108.89}, "minus_measured": {"volume": -1.38, "a": -0.213, "b": -0.161, "c": 0.023, "β": -0.86}, "volume_above_measured_percent": -5.9}, {"method": "vdW-DF2", "program": "VASP 6.6.1", "values": {"volume": 27.69, "a": 4.579, "b": 10.212, "c": 12.669, "β": 110.81}, "minus_measured": {"volume": 4.31, "a": 0.323, "b": 0.635, "c": 0.478, "β": 1.06}, "volume_above_measured_percent": 18.4}, {"method": "vdW-DF3-opt2", "program": "VASP 6.6.1", "values": {"volume": 22.61, "a": 4.112, "b": 9.485, "c": 12.275, "β": 109.14}, "minus_measured": {"volume": -0.77, "a": -0.144, "b": -0.092, "c": 0.084, "β": -0.61}, "volume_above_measured_percent": -3.3}], "meta-GGAs": [{"method": "LAK", "program": "VASP 6.6.1", "values": {"volume": 26.93, "a": 4.655, "b": 10.142, "c": 12.303, "β": 111.97}, "minus_measured": {"volume": 3.55, "a": 0.399, "b": 0.565, "c": 0.112, "β": 2.22}, "volume_above_measured_percent": 15.2}, {"method": "MS2", "program": "VASP 6.6.1", "values": {"volume": 26.1, "a": 4.482, "b": 10.354, "c": 12.083, "β": 111.41}, "minus_measured": {"volume": 2.72, "a": 0.226, "b": 0.777, "c": -0.108, "β": 1.66}, "volume_above_measured_percent": 11.6}, {"method": "OFR2", "program": "VASP 6.6.1", "values": {"volume": 23.84, "a": 4.256, "b": 9.795, "c": 12.174, "β": 109.99}, "minus_measured": {"volume": 0.46, "a": 0.0, "b": 0.218, "c": -0.017, "β": 0.24}, "volume_above_measured_percent": 2.0}, {"method": "revTPSS", "program": "VASP 6.6.1", "values": {"volume": 24.14, "a": 4.246, "b": 9.935, "c": 12.177, "β": 109.99}, "minus_measured": {"volume": 0.76, "a": -0.01, "b": 0.358, "c": -0.014, "β": 0.24}, "volume_above_measured_percent": 3.2}, {"method": "r²SCAN", "program": "our DFT code", "values": {"volume": 25.71, "a": 4.481, "b": 10.083, "c": 12.201, "β": 111.1}, "minus_measured": {"volume": 2.33, "a": 0.225, "b": 0.506, "c": 0.01, "β": 1.35}, "volume_above_measured_percent": 10.0, "vCPU_hours": 1.3, "longest_run": "Our DFT code, r²SCAN relaxation (20 atoms, 12 k-points, 6 steps): 2.8 min on 4 vCPUs (Intel Xeon)"}, {"method": "r²SCAN", "program": "VASP 6.6.1", "values": {"volume": 25.71, "a": 4.472, "b": 10.093, "c": 12.203, "β": 111.02}, "minus_measured": {"volume": 2.33, "a": 0.216, "b": 0.516, "c": 0.012, "β": 1.27}, "volume_above_measured_percent": 9.9}, {"method": "r²SCAN", "program": "ABINIT 10.8.3", "values": {"volume": 25.69, "a": 4.476, "b": 10.074, "c": 12.212, "β": 111.04}, "minus_measured": {"volume": 2.31, "a": 0.22, "b": 0.497, "c": 0.021, "β": 1.29}, "volume_above_measured_percent": 9.9}, {"method": "r²SCAN+D3", "program": "our DFT code", "values": {"volume": 23.64, "a": 4.292, "b": 9.631, "c": 12.181, "β": 110.14}, "minus_measured": {"volume": 0.26, "a": 0.036, "b": 0.054, "c": -0.01, "β": 0.39}, "volume_above_measured_percent": 1.1, "vCPU_hours": 1.4, "longest_run": "Our DFT code, r²SCAN+D3 single point (20 atoms, 20 k-points, spin-polarised): 3.4 min on 4 vCPUs (Intel Xeon)"}, {"method": "r²SCAN+D4", "program": "our DFT code", "values": {"volume": 23.96, "a": 4.323, "b": 9.697, "c": 12.187, "β": 110.29}, "minus_measured": {"volume": 0.58, "a": 0.067, "b": 0.12, "c": -0.004, "β": 0.54}, "volume_above_measured_percent": 2.5, "vCPU_hours": 1.3, "longest_run": "Our DFT code, r²SCAN+D4 relaxation (20 atoms, 12 k-points, 6 steps): 4.0 min on 4 vCPUs (Intel Xeon)"}, {"method": "r²SCAN+rVV10", "program": "our DFT code", "values": {"volume": 23.61, "a": 4.28, "b": 9.634, "c": 12.196, "β": 110.06}, "minus_measured": {"volume": 0.23, "a": 0.024, "b": 0.057, "c": 0.005, "β": 0.31}, "volume_above_measured_percent": 1.0, "vCPU_hours": 1.7, "longest_run": "Our DFT code, r²SCAN+rVV10 relaxation (20 atoms, 20 k-points, 13 steps): 1.8 min on 16 vCPUs (AMD EPYC)"}, {"method": "r²SCAN-L", "program": "VASP 6.6.1", "values": {"volume": 25.26, "a": 4.422, "b": 9.996, "c": 12.224, "β": 110.76}, "minus_measured": {"volume": 1.88, "a": 0.166, "b": 0.419, "c": 0.033, "β": 1.01}, "volume_above_measured_percent": 8.0}, {"method": "SCAN", "program": "VASP 6.6.1", "values": {"volume": 24.9, "a": 4.396, "b": 9.934, "c": 12.189, "β": 110.67}, "minus_measured": {"volume": 1.52, "a": 0.14, "b": 0.357, "c": -0.002, "β": 0.92}, "volume_above_measured_percent": 6.5}], "hybrid functionals": [{"method": "B3LYP", "program": "our DFT code", "caution": "Some of these results are doubtful; see the notes after them.", "values": {"volume": 36.07}, "minus_measured": {"volume": 12.69}, "volume_above_measured_percent": 54.2, "vCPU_hours": 18, "longest_run": "Our DFT code, B3LYP relaxation (20 atoms, 12 k-points, 33 steps): 51 min on 16 vCPUs (AMD EPYC)"}, {"method": "HSE06", "program": "our DFT code", "caution": "Some of these results are doubtful; see the notes after them.", "values": {"volume": 28.91, "a": 4.687, "b": 11.069, "c": 12.07, "β": 112.59}, "minus_measured": {"volume": 5.53, "a": 0.431, "b": 1.492, "c": -0.121, "β": 2.84}, "volume_above_measured_percent": 23.6, "vCPU_hours": 9.0, "longest_run": "Our DFT code, HSE06 relaxation (20 atoms, 12 k-points, 14 steps): 23 min on 16 vCPUs (AMD EPYC)"}, {"method": "HSE06", "program": "VASP 6.6.1", "caution": "Some of these results are doubtful; see the notes after them.", "values": {"volume": 28.88, "a": 4.683, "b": 11.064, "c": 12.065, "β": 112.49}, "minus_measured": {"volume": 5.5, "a": 0.427, "b": 1.487, "c": -0.126, "β": 2.74}, "volume_above_measured_percent": 23.5}, {"method": "HSE06+D3", "program": "our DFT code", "values": {"volume": 21.78, "a": 4.104, "b": 9.326, "c": 12.071, "β": 109.42}, "minus_measured": {"volume": -1.6, "a": -0.152, "b": -0.251, "c": -0.12, "β": -0.33}, "volume_above_measured_percent": -6.8, "vCPU_hours": 5.3, "longest_run": "Our DFT code, HSE06+D3 relaxation (20 atoms, 12 k-points, 8 steps): 8.5 min on 16 vCPUs (Intel Xeon)"}, {"method": "HSEsol", "program": "our DFT code", "values": {"volume": 23.6, "a": 4.272, "b": 9.764, "c": 12.066, "β": 110.28}, "minus_measured": {"volume": 0.22, "a": 0.016, "b": 0.187, "c": -0.125, "β": 0.53}, "volume_above_measured_percent": 0.9, "vCPU_hours": 5.0, "longest_run": "Our DFT code, HSEsol relaxation (20 atoms, 12 k-points, 8 steps): 10 min on 16 vCPUs (AMD EPYC)"}, {"method": "PBE0", "program": "our DFT code", "caution": "Some of these results are doubtful; see the notes after them.", "values": {"volume": 28.86, "a": 4.672, "b": 11.083, "c": 12.066, "β": 112.5}, "minus_measured": {"volume": 5.48, "a": 0.416, "b": 1.506, "c": -0.125, "β": 2.75}, "volume_above_measured_percent": 23.4, "vCPU_hours": 7.8, "longest_run": "Our DFT code, PBE0 relaxation (20 atoms, 12 k-points, 12 steps): 18 min on 16 vCPUs (AMD EPYC)"}, {"method": "r²SCAN0", "program": "our DFT code", "values": {"volume": 26.02, "a": 4.543, "b": 10.191, "c": 12.092, "β": 111.65}, "minus_measured": {"volume": 2.64, "a": 0.287, "b": 0.614, "c": -0.099, "β": 1.9}, "volume_above_measured_percent": 11.3, "vCPU_hours": 7.5, "longest_run": "Our DFT code, r²SCAN0 relaxation (20 atoms, 12 k-points, 9 steps): 21 min on 16 vCPUs (AMD EPYC)"}, {"method": "r²SCANh", "program": "our DFT code", "values": {"volume": 25.82, "a": 4.507, "b": 10.114, "c": 12.161, "β": 111.32}, "minus_measured": {"volume": 2.44, "a": 0.251, "b": 0.537, "c": -0.03, "β": 1.57}, "volume_above_measured_percent": 10.4, "vCPU_hours": 5.9, "longest_run": "Our DFT code, r²SCANh relaxation (20 atoms, 12 k-points, 7 steps): 15 min on 16 vCPUs (AMD EPYC)"}]}, "notes_on_the_results": {"notes_on_several_methods": [{"methods": ["AM05", "PBE", "revPBE", "B3LYP", "HSE06 in our DFT code"], "note": "Its relaxation moved far from the starting structure, so its bonding may differ from the real crystal's."}, {"methods": ["AM05", "BLYP", "PBE", "revPBE", "RPBE", "B3LYP", "HSE06", "PBE0"], "note": "Its layers, chains or molecules are all but unbound in this functional, so its volume probably depends on where the relaxation stopped."}]}}